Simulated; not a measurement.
{"formula": "PbO", "space_group": "P4/nmm", "property": "formation and cohesive energy", "units": {"formation energy": "eV per atom", "cohesive energy": "eV per atom"}, "notes": ["A measured enthalpy of formation is usually for about 298 K, and from the elements in their standard states. It includes zero-point motion and the heat that the compound and its elements take up from 0 K, which a calculated formation energy leaves out.", "The measured volume is a single paper's, mostly at room temperature, and other papers' can differ from it by 1 or 2%.", "The starting structure is a measured one from the Crystallography Open Database, with 4 atoms in the primitive cell.", "A method without structure_from relaxed the crystal itself. Its time sums all of its runs on this crystal, with any search of magnetic orders. A method with structure_from starts from that ground state, whose runs its time leaves out, and so does one with relaxed_again_from, which then relaxes the crystal by its own method. Runs on elements and free atoms, which many crystals share, are mostly left out too. Machines differ, so like runs' times can differ severalfold. K-points are counted before symmetry."], "caution": "Some of these results are doubtful; see the notes after them.", "measured": [{"quantity": "enthalpy of formation", "value": -1.137, "conditions": "at room temperature, taken here to be of the form with space group P4/nmm", "source": "quoted by Friedrich et al., arXiv:1811.08952, 2018"}, {"quantity": "cohesive energy", "value": 3.44, "conditions": "as an enthalpy, which we made from the first enthalpy of formation above and the elements' measured enthalpies of atomisation at 298 K", "source": "for the elements, Cox et al., CODATA Key Values for Thermodynamics, 1989", "remark": "Vibrations, and the free atoms' spin–orbit coupling, usually put such a value below the cohesive energy that is calculated without them, most of all with light or with heavy elements."}], "calculated": {"the local density approximation": [{"method": "LDA", "program": "dft", "notes": ["Its PAW files were made for PBE, and in tests two programs' LDA formation energies typically differed by 0.01 eV per atom, and by 0.02 in oxides."], "values": {"formation energy": -1.289}, "minus_measured": {"formation energy": -0.152}, "volume_above_measured_percent": -4.1, "vCPU_hours": 0.038, "longest_run": "LDA relaxation (4 atoms, 96 k-points, 11 steps): 12 s on 4 vCPUs (AMD EPYC)"}], "GGAs": [{"method": "BLYP", "program": "dft", "caution": "Some of these results are doubtful; see the notes after them.", "values": {"formation energy": -1.216}, "minus_measured": {"formation energy": -0.079}, "volume_above_measured_percent": 143.8, "vCPU_hours": 0.18, "longest_run": "BLYP relaxation, unconverged (4 atoms, 256 k-points, 30 steps): 55 s on 4 vCPUs (AMD EPYC)"}, {"method": "PBE", "program": "dft", "values": {"formation energy": -1.094}, "minus_measured": {"formation energy": 0.043}, "volume_above_measured_percent": 16.5, "vCPU_hours": 0.032, "longest_run": "PBE relaxation (4 atoms, 96 k-points, 13 steps): 16 s on 4 vCPUs (Intel Xeon)"}, {"method": "PBEsol", "program": "dft", "values": {"formation energy": -1.113}, "minus_measured": {"formation energy": 0.024}, "volume_above_measured_percent": 2.0, "vCPU_hours": 0.039, "longest_run": "PBEsol relaxation (4 atoms, 96 k-points, 8 steps): 12 s on 4 vCPUs (Intel Xeon)"}, {"method": "revPBE", "program": "dft", "caution": "Some of these results are doubtful; see the notes after them.", "values": {"formation energy": -1.02}, "minus_measured": {"formation energy": 0.117}, "volume_above_measured_percent": 83.3, "vCPU_hours": 0.084, "longest_run": "revPBE relaxation, unconverged (4 atoms, 96 k-points, 30 steps): 44 s on 4 vCPUs (AMD EPYC)"}, {"method": "RPBE", "program": "dft", "caution": "Some of these results are doubtful; see the notes after them.", "values": {"formation energy": -1.031}, "minus_measured": {"formation energy": 0.106}, "volume_above_measured_percent": 65.0, "vCPU_hours": 0.077, "longest_run": "RPBE relaxation (4 atoms, 96 k-points, 31 steps): 55 s on 4 vCPUs (Intel Xeon)"}], "GGAs with dispersion forces": [{"method": "PBE+D3", "program": "dft", "values": {"formation energy": -1.114}, "minus_measured": {"formation energy": 0.023}, "volume_above_measured_percent": 2.5, "vCPU_hours": 0.034, "longest_run": "PBE+D3 relaxation (4 atoms, 96 k-points, 8 steps): 13 s on 4 vCPUs (AMD EPYC)"}, {"method": "revPBE+D3", "program": "dft", "values": {"formation energy": -1.051}, "minus_measured": {"formation energy": 0.086}, "volume_above_measured_percent": 0.6, "vCPU_hours": 0.042, "longest_run": "revPBE+D3 relaxation (4 atoms, 96 k-points, 11 steps): 16 s on 4 vCPUs (AMD EPYC)"}], "meta-GGAs": [{"method": "r²SCAN", "program": "dft", "values": {"formation energy": -1.248, "cohesive energy": 4.08}, "minus_measured": {"formation energy": -0.111, "cohesive energy": 0.64}, "volume_above_measured_percent": 6.9, "vCPU_hours": 0.052, "longest_run": "r²SCAN relaxation (4 atoms, 96 k-points, 9 steps): 14 s on 4 vCPUs (AMD EPYC)"}, {"method": "r²SCAN+D3", "program": "dft", "values": {"formation energy": -1.26}, "minus_measured": {"formation energy": -0.123}, "volume_above_measured_percent": 1.4, "vCPU_hours": 0.059, "longest_run": "r²SCAN+D3 relaxation (4 atoms, 96 k-points, 11 steps): 23 s on 4 vCPUs (Intel Xeon)"}, {"method": "r²SCAN+D4", "program": "dft", "values": {"formation energy": -1.272}, "minus_measured": {"formation energy": -0.135}, "volume_above_measured_percent": 2.5, "vCPU_hours": 0.042, "longest_run": "r²SCAN+D4 relaxation (4 atoms, 96 k-points, 10 steps): 17 s on 4 vCPUs (AMD EPYC)"}, {"method": "r²SCAN+rVV10", "program": "dft", "values": {"formation energy": -1.271, "cohesive energy": 4.25}, "minus_measured": {"formation energy": -0.134, "cohesive energy": 0.81}, "volume_above_measured_percent": 0.0, "vCPU_hours": 0.076, "longest_run": "r²SCAN+rVV10 relaxation (4 atoms, 96 k-points, 11 steps): 18 s on 4 vCPUs (AMD EPYC)"}, {"method": "r²SCAN+rVV10, corrected for spin–orbit coupling", "program": "dft", "structure_from": "r²SCAN+rVV10", "spin_orbit_shift_from": {"formation energy": "r²SCAN+rVV10+SOC"}, "values": {"formation energy": -1.155}, "minus_measured": {"formation energy": -0.018}, "vCPU_hours": 0.011, "longest_run": "r²SCAN+rVV10+SOC single point with band energies (4 atoms, 72 k-points, bands at 13 k-points): 10 s on 4 vCPUs (AMD EPYC)"}, {"method": "r²SCAN, corrected for spin–orbit coupling", "program": "dft", "structure_from": "r²SCAN", "spin_orbit_shift_from": {"formation energy": "r²SCAN+SOC"}, "values": {"formation energy": -1.129}, "minus_measured": {"formation energy": 0.008}, "vCPU_hours": 0.0067, "longest_run": "r²SCAN+SOC single point with band energies (4 atoms, 64 k-points, bands at 13 k-points): 6 s on 4 vCPUs (AMD EPYC)"}], "hybrid functionals": [{"method": "B3LYP", "program": "dft", "caution": "Some of these results are doubtful; see the notes after them.", "values": {"formation energy": -1.222}, "minus_measured": {"formation energy": -0.085}, "volume_above_measured_percent": 38.9, "vCPU_hours": 0.77, "longest_run": "B3LYP relaxation (4 atoms, 64 k-points, 20 steps): 2.0 min on 16 vCPUs (AMD EPYC)"}, {"method": "HSE06", "program": "dft", "values": {"formation energy": -1.051}, "minus_measured": {"formation energy": 0.086}, "volume_above_measured_percent": 12.4, "vCPU_hours": 0.7, "longest_run": "HSE06 relaxation (4 atoms, 64 k-points, 8 steps): 2.0 min on 16 vCPUs (Intel Xeon)"}, {"method": "HSE06+D3", "program": "dft", "values": {"formation energy": -1.053}, "minus_measured": {"formation energy": 0.084}, "volume_above_measured_percent": -3.6, "vCPU_hours": 0.38, "longest_run": "HSE06+D3 relaxation (4 atoms, 64 k-points, 7 steps): 42 s on 16 vCPUs (AMD EPYC)"}, {"method": "HSEsol", "program": "dft", "values": {"formation energy": -1.08}, "minus_measured": {"formation energy": 0.057}, "volume_above_measured_percent": 1.9, "vCPU_hours": 0.38, "longest_run": "HSEsol relaxation (4 atoms, 64 k-points, 7 steps): 68 s on 16 vCPUs (Intel Xeon)"}, {"method": "PBE0", "program": "dft", "values": {"formation energy": -1.08}, "minus_measured": {"formation energy": 0.057}, "volume_above_measured_percent": 11.6, "vCPU_hours": 0.3, "longest_run": "PBE0 relaxation (4 atoms, 64 k-points, 8 steps): 46 s on 16 vCPUs (AMD EPYC)"}, {"method": "r²SCAN0", "program": "dft", "values": {"formation energy": -1.195}, "minus_measured": {"formation energy": -0.058}, "volume_above_measured_percent": 6.7, "vCPU_hours": 0.49, "longest_run": "r²SCAN0 relaxation (4 atoms, 64 k-points, 8 steps): 91 s on 16 vCPUs (AMD EPYC)"}, {"method": "r²SCANh", "program": "dft", "values": {"formation energy": -1.224}, "minus_measured": {"formation energy": -0.087}, "volume_above_measured_percent": 6.8, "vCPU_hours": 0.47, "longest_run": "r²SCANh relaxation (4 atoms, 64 k-points, 7 steps): 67 s on 16 vCPUs (Intel Xeon)"}, {"method": "HSE06, corrected for spin–orbit coupling", "program": "dft", "structure_from": "HSE06", "spin_orbit_shift_from": {"formation energy": "r²SCAN+SOC"}, "values": {"formation energy": -0.933}, "minus_measured": {"formation energy": 0.204}, "vCPU_hours": 0.15, "longest_run": "HSE06+SOC single point with band energies (4 atoms, 75 k-points, bands at 1 k-point): 32 s on 16 vCPUs (Intel Xeon)"}]}, "notes_on_the_results": {"notes_on_several_methods": [{"methods": ["BLYP", "revPBE", "RPBE", "B3LYP"], "note": "Its relaxation moved far from the starting structure, so its bonding may differ from the real crystal's."}, {"methods": ["BLYP", "revPBE", "RPBE", "B3LYP"], "note": "Its layers, chains or molecules are all but unbound in this functional, so its volume probably depends on where the relaxation stopped."}]}}